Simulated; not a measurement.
{"formula": "SrPbO3", "space_group": "Pnma", "property": "cell", "units": {"volume": "Å³ per atom", "a": "Å", "b": "Å", "c": "Å"}, "notes": ["The measured volume is a single paper's, mostly at room temperature, and other papers' can differ from it by 1 or 2%.", "A calculated cell leaves out zero-point and thermal expansion, unless its method names them.", "The starting structure is a measured one from the Crystallography Open Database, with 20 atoms in the primitive cell.", "A method without structure_from relaxed the crystal itself. Its time sums all of its runs on this crystal, with any search of magnetic orders. A method with structure_from starts from that ground state, whose runs its time leaves out, and so does one with relaxed_again_from, which then relaxes the crystal by its own method. Runs on elements and free atoms, which many crystals share, are mostly left out too. Machines differ, so like runs' times can differ severalfold. K-points are counted before symmetry."], "measured": [{"quantity": "volume", "value": 14.54, "conditions": "at an unlisted temperature", "source": "Zeitschrift für Naturforschung B 30, 277, 1975; COD 2002889"}, {"quantity": "a", "value": 5.964, "conditions": "at an unlisted temperature", "source": "Zeitschrift für Naturforschung B 30, 277, 1975; COD 2002889"}, {"quantity": "b", "value": 8.32, "conditions": "at an unlisted temperature", "source": "Zeitschrift für Naturforschung B 30, 277, 1975; COD 2002889"}, {"quantity": "c", "value": 5.86, "conditions": "at an unlisted temperature", "source": "Zeitschrift für Naturforschung B 30, 277, 1975; COD 2002889"}], "calculated": {"the local density approximation": [{"method": "LDA", "program": "our DFT code", "values": {"volume": 14.22, "a": 5.959, "b": 8.24, "c": 5.791}, "minus_measured": {"volume": -0.32, "a": -0.005, "b": -0.08, "c": -0.069}, "volume_above_measured_percent": -2.2, "vCPU_hours": 0.17, "longest_run": "Our DFT code, LDA single point (20 atoms, 150 k-points): 15 s on 4 vCPUs (Intel Xeon)"}], "GGAs": [{"method": "AM05", "program": "VASP 6.6.1", "values": {"volume": 14.82, "a": 6.033, "b": 8.361, "c": 5.877}, "minus_measured": {"volume": 0.28, "a": 0.069, "b": 0.041, "c": 0.017}, "volume_above_measured_percent": 1.9}, {"method": "BLYP", "program": "our DFT code", "values": {"volume": 15.97, "a": 6.184, "b": 8.578, "c": 6.02}, "minus_measured": {"volume": 1.43, "a": 0.22, "b": 0.258, "c": 0.16}, "volume_above_measured_percent": 9.8, "vCPU_hours": 0.3, "longest_run": "Our DFT code, BLYP single point with band energies (20 atoms, 72 k-points, bands at 102 k-points): 47 s on 16 vCPUs (Intel Xeon)"}, {"method": "PBE", "program": "VASP 6.6.1", "values": {"volume": 15.39, "a": 6.107, "b": 8.47, "c": 5.95}, "minus_measured": {"volume": 0.85, "a": 0.143, "b": 0.15, "c": 0.09}, "volume_above_measured_percent": 5.8}, {"method": "PBE", "program": "our DFT code", "values": {"volume": 15.34, "a": 6.1, "b": 8.462, "c": 5.944}, "minus_measured": {"volume": 0.8, "a": 0.136, "b": 0.142, "c": 0.084}, "volume_above_measured_percent": 5.5, "vCPU_hours": 0.15, "longest_run": "Our DFT code, PBE single point (20 atoms, 144 k-points): 20 s on 4 vCPUs (Intel Xeon)"}, {"method": "PBEsol", "program": "our DFT code", "values": {"volume": 14.69, "a": 6.018, "b": 8.335, "c": 5.858}, "minus_measured": {"volume": 0.15, "a": 0.054, "b": 0.015, "c": -0.002}, "volume_above_measured_percent": 1.0, "vCPU_hours": 0.13, "longest_run": "Our DFT code, PBEsol single point (20 atoms, 36 k-points, spin-polarised): 16 s on 4 vCPUs (Intel Xeon)"}, {"method": "PBEsol", "program": "VASP 6.6.1", "values": {"volume": 14.73, "a": 6.025, "b": 8.341, "c": 5.864}, "minus_measured": {"volume": 0.19, "a": 0.061, "b": 0.021, "c": 0.004}, "volume_above_measured_percent": 1.3}, {"method": "revPBE", "program": "our DFT code", "values": {"volume": 15.72, "a": 6.145, "b": 8.537, "c": 5.994}, "minus_measured": {"volume": 1.18, "a": 0.181, "b": 0.217, "c": 0.134}, "volume_above_measured_percent": 8.1, "vCPU_hours": 0.16, "longest_run": "Our DFT code, revPBE single point (20 atoms, 36 k-points, spin-polarised): 17 s on 4 vCPUs (Intel Xeon)"}, {"method": "RPBE", "program": "our DFT code", "values": {"volume": 15.87, "a": 6.162, "b": 8.565, "c": 6.012}, "minus_measured": {"volume": 1.33, "a": 0.198, "b": 0.245, "c": 0.152}, "volume_above_measured_percent": 9.1, "vCPU_hours": 0.14, "longest_run": "Our DFT code, RPBE single point (20 atoms, 36 k-points, spin-polarised): 17 s on 4 vCPUs (Intel Xeon)"}], "GGAs with dispersion forces": [{"method": "BEEF-vdW", "program": "VASP 6.6.1", "values": {"volume": 15.64, "a": 6.136, "b": 8.518, "c": 5.984}, "minus_measured": {"volume": 1.1, "a": 0.172, "b": 0.198, "c": 0.124}, "volume_above_measured_percent": 7.6}, {"method": "optB86b-vdW", "program": "VASP 6.6.1", "values": {"volume": 15.0, "a": 6.065, "b": 8.39, "c": 5.897}, "minus_measured": {"volume": 0.46, "a": 0.101, "b": 0.07, "c": 0.037}, "volume_above_measured_percent": 3.2}, {"method": "optB88-vdW", "program": "VASP 6.6.1", "values": {"volume": 15.19, "a": 6.091, "b": 8.423, "c": 5.921}, "minus_measured": {"volume": 0.65, "a": 0.127, "b": 0.103, "c": 0.061}, "volume_above_measured_percent": 4.5}, {"method": "PBE+D3", "program": "our DFT code", "values": {"volume": 15.0, "a": 6.06, "b": 8.394, "c": 5.897}, "minus_measured": {"volume": 0.46, "a": 0.096, "b": 0.074, "c": 0.037}, "volume_above_measured_percent": 3.2, "vCPU_hours": 0.16, "longest_run": "Our DFT code, PBE+D3 single point (20 atoms, 144 k-points): 19 s on 4 vCPUs (Intel Xeon)"}, {"method": "rev-vdW-DF2", "program": "VASP 6.6.1", "values": {"volume": 15.06, "a": 6.073, "b": 8.4, "c": 5.904}, "minus_measured": {"volume": 0.52, "a": 0.109, "b": 0.08, "c": 0.044}, "volume_above_measured_percent": 3.6}, {"method": "revPBE+D3", "program": "our DFT code", "values": {"volume": 15.05, "a": 6.064, "b": 8.406, "c": 5.905}, "minus_measured": {"volume": 0.51, "a": 0.1, "b": 0.086, "c": 0.045}, "volume_above_measured_percent": 3.5, "vCPU_hours": 0.17, "longest_run": "Our DFT code, revPBE+D3 single point (20 atoms, 144 k-points): 20 s on 4 vCPUs (Intel Xeon)"}, {"method": "rVV10", "program": "VASP 6.6.1", "values": {"volume": 15.53, "a": 6.138, "b": 8.482, "c": 5.965}, "minus_measured": {"volume": 0.99, "a": 0.174, "b": 0.162, "c": 0.105}, "volume_above_measured_percent": 6.8}, {"method": "vdW-DF-cx", "program": "VASP 6.6.1", "values": {"volume": 14.85, "a": 6.042, "b": 8.362, "c": 5.879}, "minus_measured": {"volume": 0.31, "a": 0.078, "b": 0.042, "c": 0.019}, "volume_above_measured_percent": 2.1}, {"method": "vdW-DF2", "program": "VASP 6.6.1", "values": {"volume": 16.32, "a": 6.244, "b": 8.627, "c": 6.06}, "minus_measured": {"volume": 1.78, "a": 0.28, "b": 0.307, "c": 0.2}, "volume_above_measured_percent": 12.2}, {"method": "vdW-DF3-opt2", "program": "VASP 6.6.1", "values": {"volume": 14.99, "a": 6.065, "b": 8.386, "c": 5.895}, "minus_measured": {"volume": 0.45, "a": 0.101, "b": 0.066, "c": 0.035}, "volume_above_measured_percent": 3.1}], "meta-GGAs": [{"method": "LAK", "program": "VASP 6.6.1", "values": {"volume": 15.25, "a": 6.092, "b": 8.437, "c": 5.935}, "minus_measured": {"volume": 0.71, "a": 0.128, "b": 0.117, "c": 0.075}, "volume_above_measured_percent": 4.9}, {"method": "MS2", "program": "VASP 6.6.1", "values": {"volume": 14.81, "a": 6.034, "b": 8.353, "c": 5.875}, "minus_measured": {"volume": 0.27, "a": 0.07, "b": 0.033, "c": 0.015}, "volume_above_measured_percent": 1.8}, {"method": "revTPSS", "program": "VASP 6.6.1", "values": {"volume": 14.99, "a": 6.055, "b": 8.392, "c": 5.9}, "minus_measured": {"volume": 0.45, "a": 0.091, "b": 0.072, "c": 0.04}, "volume_above_measured_percent": 3.1}, {"method": "r²SCAN", "program": "our DFT code", "values": {"volume": 14.76, "a": 6.013, "b": 8.355, "c": 5.876}, "minus_measured": {"volume": 0.22, "a": 0.049, "b": 0.035, "c": 0.016}, "volume_above_measured_percent": 1.5, "vCPU_hours": 0.14, "longest_run": "Our DFT code, r²SCAN single point (20 atoms, 144 k-points): 21 s on 4 vCPUs (Intel Xeon)"}, {"method": "r²SCAN", "program": "VASP 6.6.1", "values": {"volume": 14.79, "a": 6.019, "b": 8.361, "c": 5.879}, "minus_measured": {"volume": 0.25, "a": 0.055, "b": 0.041, "c": 0.019}, "volume_above_measured_percent": 1.7}, {"method": "r²SCAN", "program": "ABINIT 10.8.3", "values": {"volume": 14.83, "a": 6.026, "b": 8.366, "c": 5.884}, "minus_measured": {"volume": 0.29, "a": 0.062, "b": 0.046, "c": 0.024}, "volume_above_measured_percent": 2.0}, {"method": "r²SCAN+D3", "program": "our DFT code", "values": {"volume": 14.62, "a": 5.994, "b": 8.327, "c": 5.856}, "minus_measured": {"volume": 0.08, "a": 0.03, "b": 0.007, "c": -0.004}, "volume_above_measured_percent": 0.5, "vCPU_hours": 0.18, "longest_run": "Our DFT code, r²SCAN+D3 single point (20 atoms, 36 k-points, spin-polarised): 20 s on 4 vCPUs (Intel Xeon)"}, {"method": "r²SCAN+D4", "program": "our DFT code", "values": {"volume": 14.66, "a": 6, "b": 8.336, "c": 5.862}, "minus_measured": {"volume": 0.12, "a": 0.036, "b": 0.016, "c": 0.002}, "volume_above_measured_percent": 0.8, "vCPU_hours": 0.12, "longest_run": "Our DFT code, r²SCAN+D4 single point (20 atoms, 150 k-points): 24 s on 4 vCPUs (Intel Xeon)"}, {"method": "r²SCAN+rVV10", "program": "our DFT code", "values": {"volume": 14.6, "a": 5.992, "b": 8.326, "c": 5.854}, "minus_measured": {"volume": 0.06, "a": 0.028, "b": 0.006, "c": -0.006}, "volume_above_measured_percent": 0.4, "vCPU_hours": 0.17, "longest_run": "Our DFT code, r²SCAN+rVV10 single point (20 atoms, 36 k-points, spin-polarised): 20 s on 4 vCPUs (Intel Xeon)"}, {"method": "SCAN", "program": "VASP 6.6.1", "values": {"volume": 14.72, "a": 6.02, "b": 8.339, "c": 5.863}, "minus_measured": {"volume": 0.18, "a": 0.056, "b": 0.019, "c": 0.003}, "volume_above_measured_percent": 1.2}], "hybrid functionals": [{"method": "B3LYP", "program": "our DFT code", "values": {"volume": 15.1, "a": 6.06, "b": 8.421, "c": 5.918}, "minus_measured": {"volume": 0.56, "a": 0.096, "b": 0.101, "c": 0.058}, "volume_above_measured_percent": 3.9, "vCPU_hours": 0.74, "longest_run": "Our DFT code, B3LYP relaxation (20 atoms, 24 k-points, 5 steps): 49 s on 16 vCPUs (AMD EPYC)"}, {"method": "HSE06", "program": "our DFT code", "values": {"volume": 14.56, "a": 5.978, "b": 8.325, "c": 5.852}, "minus_measured": {"volume": 0.02, "a": 0.014, "b": 0.005, "c": -0.008}, "volume_above_measured_percent": 0.2, "vCPU_hours": 0.79, "longest_run": "Our DFT code, HSE06 single point with band energies (20 atoms, 64 k-points, bands at 2 k-points): 60 s on 16 vCPUs (AMD EPYC)"}, {"method": "HSE06", "program": "VASP 6.6.1", "values": {"volume": 14.51, "a": 5.967, "b": 8.319, "c": 5.845}, "minus_measured": {"volume": -0.03, "a": 0.003, "b": -0.001, "c": -0.015}, "volume_above_measured_percent": -0.2}, {"method": "HSE06+D3", "program": "our DFT code", "values": {"volume": 14.17, "a": 5.928, "b": 8.245, "c": 5.796}, "minus_measured": {"volume": -0.37, "a": -0.036, "b": -0.075, "c": -0.064}, "volume_above_measured_percent": -2.6, "vCPU_hours": 0.94, "longest_run": "Our DFT code, HSE06 single point with band energies (20 atoms, 64 k-points, bands at 2 k-points): 1.8 min on 16 vCPUs (Intel Xeon)"}, {"method": "HSEsol", "program": "our DFT code", "values": {"volume": 14.17, "a": 5.93, "b": 8.244, "c": 5.799}, "minus_measured": {"volume": -0.37, "a": -0.034, "b": -0.076, "c": -0.061}, "volume_above_measured_percent": -2.5, "vCPU_hours": 2.1, "longest_run": "Our DFT code, HSEsol relaxation (20 atoms, 24 k-points, 6 steps): 4.9 min on 16 vCPUs (AMD EPYC)"}, {"method": "PBE0", "program": "our DFT code", "values": {"volume": 14.54, "a": 5.975, "b": 8.322, "c": 5.85}, "minus_measured": {"volume": 0.0, "a": 0.011, "b": 0.002, "c": -0.01}, "volume_above_measured_percent": 0.0, "vCPU_hours": 1.0, "longest_run": "Our DFT code, PBE0 single point with band energies (20 atoms, 64 k-points, bands at 2 k-points): 2.0 min on 16 vCPUs (Intel Xeon)"}, {"method": "r²SCAN0", "program": "our DFT code", "values": {"volume": 14.29, "a": 5.929, "b": 8.277, "c": 5.823}, "minus_measured": {"volume": -0.25, "a": -0.035, "b": -0.043, "c": -0.037}, "volume_above_measured_percent": -1.7, "vCPU_hours": 0.75, "longest_run": "Our DFT code, r²SCAN0 single point with band energies (20 atoms, 64 k-points, bands at 2 k-points): 74 s on 16 vCPUs (AMD EPYC)"}, {"method": "r²SCANh", "program": "our DFT code", "values": {"volume": 14.56, "a": 5.978, "b": 8.319, "c": 5.853}, "minus_measured": {"volume": 0.02, "a": 0.014, "b": -0.001, "c": -0.007}, "volume_above_measured_percent": 0.1, "vCPU_hours": 0.73, "longest_run": "Our DFT code, r²SCANh relaxation (20 atoms, 24 k-points, 5 steps): 72 s on 16 vCPUs (Intel Xeon)"}]}, "without_a_value": [{"methods": ["r²SCAN-L in VASP"], "why": "Our set-up doesn't run it."}, {"methods": ["OFR2 in VASP"], "why": "Our set-up doesn't run it."}]}